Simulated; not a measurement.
{"formula": "CaMg(CO3)2", "space_group": "R-3", "property": "cell", "units": {"volume": "Å³ per atom", "a": "Å", "c": "Å"}, "notes": ["The measured volume is a single paper's, mostly at room temperature, and other papers' can differ from it by 1 or 2%.", "A calculated cell leaves out zero-point and thermal expansion, unless its method names them.", "The starting structure is a measured one from the Crystallography Open Database, with 10 atoms in the primitive cell.", "A method without structure_from relaxed the crystal itself. Its time sums all of its runs on this crystal, with any search of magnetic orders. A method with structure_from starts from that ground state, whose runs its time leaves out, and so does one with relaxed_again_from, which then relaxes the crystal by its own method. Runs on elements and free atoms, which many crystals share, are mostly left out too. Machines differ, so like runs' times can differ severalfold. K-points are counted before symmetry."], "measured": [{"quantity": "volume", "value": 10.67, "conditions": "at 297 K", "source": "Reeder and Markgraf, American Mineralogist 71, 795, 1986; COD 9001004"}, {"quantity": "a", "value": 4.807, "conditions": "at 297 K", "source": "Reeder and Markgraf, American Mineralogist 71, 795, 1986; COD 9001004"}, {"quantity": "c", "value": 16.002, "conditions": "at 297 K", "source": "Reeder and Markgraf, American Mineralogist 71, 795, 1986; COD 9001004"}], "calculated": {"learned potentials": [{"method": "MACE-MPA-0 (a learned potential that was trained on PBE), at its own relaxed structure and not DFT's", "program": "UPET 0.3.1; MACE 0.3.16; ASE 3.30", "calculation": "a look by learned potentials", "values": {"volume": 11.03}, "minus_measured": {"volume": 0.36}, "vCPU_hours": 0.85, "longest_run": "The learned potentials MACE-MPA-0, PET-MAD, PET-OMat and PET-OMATPES, relaxation in each (90 atoms): 1.8 min on 4 vCPUs (Intel Xeon)", "time_is_shared_with": ["PET-MAD", "PET-OMATPES", "PET-OMat"]}, {"method": "PET-MAD (a learned potential that was trained on r²SCAN), at its own relaxed structure and not DFT's", "program": "UPET 0.3.1; MACE 0.3.16; ASE 3.30", "calculation": "a look by learned potentials", "values": {"volume": 10.65}, "minus_measured": {"volume": -0.02}, "vCPU_hours": 0.85, "longest_run": "The learned potentials MACE-MPA-0, PET-MAD, PET-OMat and PET-OMATPES, relaxation in each (90 atoms): 1.8 min on 4 vCPUs (Intel Xeon)", "time_is_shared_with": ["PET-OMATPES", "PET-OMat", "MACE-MPA-0"]}, {"method": "PET-OMat (a learned potential that was trained on PBE), at its own relaxed structure and not DFT's", "program": "UPET 0.3.1; MACE 0.3.16; ASE 3.30", "calculation": "a look by learned potentials", "values": {"volume": 11.06}, "minus_measured": {"volume": 0.39}, "vCPU_hours": 0.85, "longest_run": "The learned potentials MACE-MPA-0, PET-MAD, PET-OMat and PET-OMATPES, relaxation in each (90 atoms): 1.8 min on 4 vCPUs (Intel Xeon)", "time_is_shared_with": ["PET-MAD", "PET-OMATPES", "MACE-MPA-0"]}, {"method": "PET-OMATPES (a learned potential that was trained on r²SCAN), at its own relaxed structure and not DFT's", "program": "UPET 0.3.1; MACE 0.3.16; ASE 3.30", "calculation": "a look by learned potentials", "values": {"volume": 10.65}, "minus_measured": {"volume": -0.02}, "vCPU_hours": 0.85, "longest_run": "The learned potentials MACE-MPA-0, PET-MAD, PET-OMat and PET-OMATPES, relaxation in each (90 atoms): 1.8 min on 4 vCPUs (Intel Xeon)", "time_is_shared_with": ["PET-MAD", "PET-OMat", "MACE-MPA-0"]}], "the local density approximation": [{"method": "LDA", "program": "our DFT code", "values": {"volume": 10.15, "a": 4.761, "c": 15.506}, "minus_measured": {"volume": -0.52, "a": -0.046, "c": -0.496}, "volume_above_measured_percent": -4.9, "vCPU_hours": 0.084, "longest_run": "Our DFT code, LDA single point with band energies (10 atoms, 100 k-points, bands at 140 k-points): 25 s on 4 vCPUs (Intel Xeon)"}], "GGAs": [{"method": "AM05", "program": "VASP 6.6.1", "values": {"volume": 10.78, "a": 4.823, "c": 16.052}, "minus_measured": {"volume": 0.11, "a": 0.016, "c": 0.05}, "volume_above_measured_percent": 1.0}, {"method": "BLYP", "program": "our DFT code", "values": {"volume": 11.27, "a": 4.883, "c": 16.381}, "minus_measured": {"volume": 0.6, "a": 0.076, "c": 0.379}, "volume_above_measured_percent": 5.6, "vCPU_hours": 0.073, "longest_run": "Our DFT code, BLYP relaxation (10 atoms, 98 k-points, 10 steps): 34 s on 4 vCPUs (Intel Xeon)"}, {"method": "PBE", "program": "VASP 6.6.1", "values": {"volume": 11.03, "a": 4.854, "c": 16.221}, "minus_measured": {"volume": 0.36, "a": 0.047, "c": 0.219}, "volume_above_measured_percent": 3.4}, {"method": "PBE", "program": "our DFT code", "values": {"volume": 11.04, "a": 4.856, "c": 16.222}, "minus_measured": {"volume": 0.37, "a": 0.049, "c": 0.22}, "volume_above_measured_percent": 3.5, "vCPU_hours": 0.038, "longest_run": "Our DFT code, PBE relaxation (10 atoms, 98 k-points, 7 steps): 13 s on 4 vCPUs (AMD EPYC)"}, {"method": "PBEsol", "program": "our DFT code", "values": {"volume": 10.62, "a": 4.812, "c": 15.891}, "minus_measured": {"volume": -0.05, "a": 0.005, "c": -0.111}, "volume_above_measured_percent": -0.5, "vCPU_hours": 0.066, "longest_run": "Our DFT code, PBEsol relaxation (10 atoms, 98 k-points, 7 steps): 12 s on 4 vCPUs (Intel Xeon)"}, {"method": "PBEsol", "program": "VASP 6.6.1", "values": {"volume": 10.63, "a": 4.811, "c": 15.912}, "minus_measured": {"volume": -0.04, "a": 0.004, "c": -0.09}, "volume_above_measured_percent": -0.4}, {"method": "revPBE", "program": "our DFT code", "values": {"volume": 11.43, "a": 4.895, "c": 16.525}, "minus_measured": {"volume": 0.76, "a": 0.088, "c": 0.523}, "volume_above_measured_percent": 7.1, "vCPU_hours": 0.074, "longest_run": "Our DFT code, revPBE relaxation (10 atoms, 98 k-points, 8 steps): 28 s on 4 vCPUs (Intel Xeon)"}, {"method": "RPBE", "program": "our DFT code", "values": {"volume": 11.55, "a": 4.907, "c": 16.614}, "minus_measured": {"volume": 0.88, "a": 0.1, "c": 0.612}, "volume_above_measured_percent": 8.2, "vCPU_hours": 0.099, "longest_run": "Our DFT code, RPBE relaxation (10 atoms, 98 k-points, 10 steps): 32 s on 4 vCPUs (Intel Xeon)"}, {"method": "PBEsol, at 300 K with vibrations, on the crystal relaxed again in that", "program": "Our DFT code; the learned potential PET-OMAD; the learned potential PET-MAD; the learned potential PET-OMat", "relaxed_again_from": "r²SCAN", "calculation": "quasi-harmonic phonons", "notes": ["Learned potentials only chose its wavevectors and screened its stability."], "values": {"volume": 10.79}, "details": {"volume": "and 10.62 without them"}, "minus_measured": {"volume": 0.12}, "vCPU_hours": 4.1, "longest_run": "Our DFT code, PBEsol single point (40 atoms, 24 k-points): 85 s on 4 vCPUs (Intel Xeon)"}], "GGAs with dispersion forces": [{"method": "BEEF-vdW", "program": "VASP 6.6.1", "values": {"volume": 11.19, "a": 4.871, "c": 16.342}, "minus_measured": {"volume": 0.52, "a": 0.064, "c": 0.34}, "volume_above_measured_percent": 4.9}, {"method": "optB86b-vdW", "program": "VASP 6.6.1", "values": {"volume": 10.7, "a": 4.828, "c": 15.898}, "minus_measured": {"volume": 0.03, "a": 0.021, "c": -0.104}, "volume_above_measured_percent": 0.2}, {"method": "optB88-vdW", "program": "VASP 6.6.1", "values": {"volume": 10.73, "a": 4.832, "c": 15.916}, "minus_measured": {"volume": 0.06, "a": 0.025, "c": -0.086}, "volume_above_measured_percent": 0.5}, {"method": "PBE+D3", "program": "our DFT code", "values": {"volume": 10.77, "a": 4.832, "c": 15.977}, "minus_measured": {"volume": 0.1, "a": 0.025, "c": -0.025}, "volume_above_measured_percent": 0.9, "vCPU_hours": 0.046, "longest_run": "Our DFT code, PBE+D3 relaxation (10 atoms, 98 k-points, 7 steps): 15 s on 4 vCPUs (AMD EPYC)"}, {"method": "rev-vdW-DF2", "program": "VASP 6.6.1", "values": {"volume": 10.73, "a": 4.83, "c": 15.924}, "minus_measured": {"volume": 0.06, "a": 0.023, "c": -0.078}, "volume_above_measured_percent": 0.5}, {"method": "revPBE+D3", "program": "our DFT code", "values": {"volume": 10.85, "a": 4.847, "c": 15.993}, "minus_measured": {"volume": 0.18, "a": 0.04, "c": -0.009}, "volume_above_measured_percent": 1.6, "vCPU_hours": 0.091, "longest_run": "Our DFT code, revPBE+D3 relaxation (10 atoms, 98 k-points, 7 steps): 22 s on 4 vCPUs (Intel Xeon)"}, {"method": "rVV10", "program": "VASP 6.6.1", "values": {"volume": 10.82, "a": 4.846, "c": 15.966}, "minus_measured": {"volume": 0.15, "a": 0.039, "c": -0.036}, "volume_above_measured_percent": 1.4}, {"method": "vdW-DF-cx", "program": "VASP 6.6.1", "values": {"volume": 10.7, "a": 4.827, "c": 15.905}, "minus_measured": {"volume": 0.03, "a": 0.02, "c": -0.097}, "volume_above_measured_percent": 0.2}, {"method": "vdW-DF2", "program": "VASP 6.6.1", "values": {"volume": 11.18, "a": 4.886, "c": 16.22}, "minus_measured": {"volume": 0.51, "a": 0.079, "c": 0.218}, "volume_above_measured_percent": 4.7}, {"method": "vdW-DF3-opt2", "program": "VASP 6.6.1", "values": {"volume": 10.65, "a": 4.822, "c": 15.861}, "minus_measured": {"volume": -0.02, "a": 0.015, "c": -0.141}, "volume_above_measured_percent": -0.2}], "meta-GGAs": [{"method": "LAK", "program": "VASP 6.6.1", "values": {"volume": 10.67, "a": 4.812, "c": 15.955}, "minus_measured": {"volume": 0.0, "a": 0.005, "c": -0.047}, "volume_above_measured_percent": -0.1}, {"method": "MS2", "program": "VASP 6.6.1", "values": {"volume": 10.67, "a": 4.808, "c": 15.984}, "minus_measured": {"volume": 0.0, "a": 0.001, "c": -0.018}, "volume_above_measured_percent": -0.1}, {"method": "revTPSS", "program": "VASP 6.6.1", "values": {"volume": 10.81, "a": 4.83, "c": 16.045}, "minus_measured": {"volume": 0.14, "a": 0.023, "c": 0.043}, "volume_above_measured_percent": 1.3}, {"method": "r²SCAN", "program": "our DFT code", "values": {"volume": 10.64, "a": 4.81, "c": 15.938}, "minus_measured": {"volume": -0.03, "a": 0.003, "c": -0.064}, "volume_above_measured_percent": -0.3, "vCPU_hours": 0.12, "longest_run": "Our DFT code, r²SCAN single point (10 atoms, 432 k-points): 36 s on 4 vCPUs (Intel Xeon)"}, {"method": "r²SCAN", "program": "VASP 6.6.1", "values": {"volume": 10.6, "a": 4.803, "c": 15.915}, "minus_measured": {"volume": -0.07, "a": -0.004, "c": -0.087}, "volume_above_measured_percent": -0.7}, {"method": "r²SCAN", "program": "ABINIT 10.8.3", "values": {"volume": 10.69, "a": 4.813, "c": 15.98}, "minus_measured": {"volume": 0.02, "a": 0.006, "c": -0.022}, "volume_above_measured_percent": 0.1}, {"method": "r²SCAN+D3", "program": "our DFT code", "values": {"volume": 10.53, "a": 4.799, "c": 15.837}, "minus_measured": {"volume": -0.14, "a": -0.008, "c": -0.165}, "volume_above_measured_percent": -1.4, "vCPU_hours": 0.12, "longest_run": "Our DFT code, r²SCAN+D3 relaxation (10 atoms, 98 k-points, 6 steps): 33 s on 4 vCPUs (Intel Xeon)"}, {"method": "r²SCAN+D4", "program": "our DFT code", "values": {"volume": 10.62, "a": 4.809, "c": 15.912}, "minus_measured": {"volume": -0.05, "a": 0.002, "c": -0.09}, "volume_above_measured_percent": -0.5, "vCPU_hours": 0.26, "longest_run": "Our DFT code, r²SCAN+D4 relaxation (10 atoms, 98 k-points, 30 steps): 2.5 min on 4 vCPUs (Intel Xeon)"}, {"method": "r²SCAN+rVV10", "program": "our DFT code", "values": {"volume": 10.51, "a": 4.8, "c": 15.807}, "minus_measured": {"volume": -0.16, "a": -0.007, "c": -0.195}, "volume_above_measured_percent": -1.5, "vCPU_hours": 0.16, "longest_run": "Our DFT code, r²SCAN+rVV10 relaxation (10 atoms, 98 k-points, 6 steps): 59 s on 4 vCPUs (Intel Xeon)"}, {"method": "SCAN", "program": "VASP 6.6.1", "values": {"volume": 10.53, "a": 4.794, "c": 15.867}, "minus_measured": {"volume": -0.14, "a": -0.013, "c": -0.135}, "volume_above_measured_percent": -1.4}, {"method": "r²SCAN, at 300 K with vibrations", "program": "Our DFT code; the learned potential PET-OMAD; the learned potential PET-MAD; the learned potential PET-OMat", "structure_from": "r²SCAN", "calculation": "quasi-harmonic phonons", "notes": ["Learned potentials only chose its wavevectors and screened its stability."], "values": {"volume": 10.8}, "details": {"volume": "and 10.64 without them"}, "minus_measured": {"volume": 0.13}, "vCPU_hours": 6.7, "longest_run": "Our DFT code, r²SCAN single point (20 atoms, 60 k-points): 1.9 min on 4 vCPUs (Intel Xeon)"}], "hybrid functionals": [{"method": "B3LYP", "program": "our DFT code", "values": {"volume": 10.93, "a": 4.834, "c": 16.2}, "minus_measured": {"volume": 0.26, "a": 0.027, "c": 0.198}, "volume_above_measured_percent": 2.4, "vCPU_hours": 0.54, "longest_run": "Our DFT code, B3LYP relaxation (10 atoms, 32 k-points, 6 steps): 52 s on 16 vCPUs (Intel Xeon)"}, {"method": "HSE06", "program": "our DFT code", "values": {"volume": 10.74, "a": 4.809, "c": 16.091}, "minus_measured": {"volume": 0.07, "a": 0.002, "c": 0.089}, "volume_above_measured_percent": 0.7, "vCPU_hours": 0.71, "longest_run": "Our DFT code, HSE06 relaxation (10 atoms, 32 k-points, 6 steps): 92 s on 16 vCPUs (Intel Xeon)"}, {"method": "HSE06", "program": "VASP 6.6.1", "values": {"volume": 10.74, "a": 4.807, "c": 16.096}, "minus_measured": {"volume": 0.07, "a": 0.0, "c": 0.094}, "volume_above_measured_percent": 0.6}, {"method": "HSE06+D3", "program": "our DFT code", "values": {"volume": 10.48, "a": 4.785, "c": 15.855}, "minus_measured": {"volume": -0.19, "a": -0.022, "c": -0.147}, "volume_above_measured_percent": -1.8, "vCPU_hours": 0.68, "longest_run": "Our DFT code, HSE06 single point with band energies (10 atoms, 4×4×4 k-mesh, bands at 3 k-points): 69 s on 16 vCPUs (Intel Xeon)"}, {"method": "HSEsol", "program": "our DFT code", "values": {"volume": 10.44, "a": 4.777, "c": 15.843}, "minus_measured": {"volume": -0.23, "a": -0.03, "c": -0.159}, "volume_above_measured_percent": -2.2, "vCPU_hours": 0.35, "longest_run": "Our DFT code, r²SCAN single point (10 atoms, 432 k-points): 36 s on 4 vCPUs (Intel Xeon)"}, {"method": "PBE0", "program": "our DFT code", "values": {"volume": 10.73, "a": 4.808, "c": 16.078}, "minus_measured": {"volume": 0.06, "a": 0.001, "c": 0.076}, "volume_above_measured_percent": 0.5, "vCPU_hours": 0.51, "longest_run": "Our DFT code, PBE0 single point with band energies (10 atoms, 4×4×4 k-mesh, bands at 4 k-points): 44 s on 16 vCPUs (AMD EPYC)"}, {"method": "r²SCAN0", "program": "our DFT code", "values": {"volume": 10.49, "a": 4.782, "c": 15.901}, "minus_measured": {"volume": -0.18, "a": -0.025, "c": -0.101}, "volume_above_measured_percent": -1.7, "vCPU_hours": 0.55, "longest_run": "Our DFT code, r²SCAN0 single point with band energies (10 atoms, 4×4×4 k-mesh, bands at 4 k-points): 58 s on 16 vCPUs (Intel Xeon)"}, {"method": "r²SCANh", "program": "our DFT code", "values": {"volume": 10.58, "a": 4.798, "c": 15.924}, "minus_measured": {"volume": -0.09, "a": -0.009, "c": -0.078}, "volume_above_measured_percent": -0.8, "vCPU_hours": 0.55, "longest_run": "Our DFT code, r²SCANh single point with band energies (10 atoms, 4×4×4 k-mesh, bands at 3 k-points): 56 s on 16 vCPUs (Intel Xeon)"}], "quantum Monte Carlo and coupled clusters": [{"method": "AFQMC", "program": "Our DFT code; VASP 6.6.1", "structure_from": "r²SCAN", "calculation": "AFQMC on the volume", "qualified_as": {"volume": "in a supercell of 10 atoms, carried to the infinite crystal by the RPA"}, "uncertainty_of_the_calculation": {"volume": 0.12}, "notes": ["Our DFT code calculated the energy by auxiliary-field quantum Monte Carlo (AFQMC) at 9.63, 10.64 and 11.76 Å³ per atom, in a supercell of 10 atoms at one k-point, with a basis made from PBEsol's orbitals. VASP carried it to the infinite crystal by the random-phase approximation (RPA) on Hartree–Fock orbitals. The cell's shape changes as it does under a slight pressure in r²SCAN. At each volume, r²SCAN relaxed the atoms."], "values": {"volume": 10.66}, "minus_measured": {"volume": -0.01}}]}, "without_a_value": [{"methods": ["r²SCAN-L in VASP"], "why": "Our set-up doesn't run it."}, {"methods": ["OFR2 in VASP"], "why": "Our set-up doesn't run it."}]}